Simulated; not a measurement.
{"formula": "TbPO4", "space_group": "I4_1/amd", "property": "formation and cohesive energy", "units": {"formation energy": "eV per atom"}, "notes": ["A measured enthalpy of formation is usually for about 298 K, and from the elements in their standard states. It includes zero-point motion and the heat that the compound and its elements take up from 0 K, which a calculated formation energy leaves out.", "The measured volume is a single paper's, mostly at room temperature, and other papers' can differ from it by 1 or 2%.", "The starting structure is a measured one from the Crystallography Open Database, with 12 atoms in the primitive cell.", "Our PAW files hold the 4f electrons of Tb in the core, as those of a trivalent ion, so its 4f moments and levels are left out unless a method treats that shell by name.", "A method without structure_from relaxed the crystal itself. Its time sums all of its runs on this crystal, with any search of magnetic orders. A method with structure_from starts from that ground state, whose runs its time leaves out, and so does one with relaxed_again_from, which then relaxes the crystal by its own method. Runs on elements and free atoms, which many crystals share, are mostly left out too. Machines differ, so like runs' times can differ severalfold. K-points are counted before symmetry."], "measured": [{"quantity": "enthalpy of formation", "value": -3.401, "conditions": "at 298 K, by oxide-melt solution calorimetry, taken here to be of the form with space group I4_1/amd", "source": "quoted by Gysi et al., Chemical Geology, 2021", "remark": "Measured enthalpies take phosphorus as white or red, and white lies well above the black form that is calculated."}], "calculated": {"the local density approximation": [{"method": "LDA", "program": "our DFT code", "notes": ["Its PAW files were made for PBE, and in tests two programs' LDA formation energies typically differed by 0.01 eV per atom, and by 0.02 in oxides."], "values": {"formation energy": -3.409}, "minus_measured": {"formation energy": -0.008}, "volume_above_measured_percent": -4.0, "vCPU_hours": 0.053, "longest_run": "Our DFT code, LDA relaxation (12 atoms, 4×4×4 k-mesh, 7 steps): 20 s on 4 vCPUs (AMD EPYC)"}], "GGAs": [{"method": "BLYP", "program": "our DFT code", "values": {"formation energy": -3.058}, "minus_measured": {"formation energy": 0.343}, "volume_above_measured_percent": 5.1, "vCPU_hours": 0.064, "longest_run": "Our DFT code, BLYP relaxation (12 atoms, 4×4×4 k-mesh, 7 steps): 21 s on 4 vCPUs (AMD EPYC)"}, {"method": "PBE", "program": "our DFT code", "values": {"formation energy": -3.014}, "minus_measured": {"formation energy": 0.387}, "volume_above_measured_percent": 2.5, "vCPU_hours": 0.081, "longest_run": "Our DFT code, PBE relaxation (12 atoms, 4×4×4 k-mesh, 7 steps): 37 s on 4 vCPUs (Intel Xeon)"}, {"method": "PBEsol", "program": "our DFT code", "values": {"formation energy": -3.123}, "minus_measured": {"formation energy": 0.278}, "volume_above_measured_percent": -1.0, "vCPU_hours": 0.054, "longest_run": "Our DFT code, PBEsol relaxation (12 atoms, 4×4×4 k-mesh, 6 steps): 18 s on 4 vCPUs (AMD EPYC)"}, {"method": "revPBE", "program": "our DFT code", "values": {"formation energy": -2.849}, "minus_measured": {"formation energy": 0.552}, "volume_above_measured_percent": 4.9, "vCPU_hours": 0.061, "longest_run": "Our DFT code, revPBE relaxation (12 atoms, 4×4×4 k-mesh, 7 steps): 22 s on 4 vCPUs (AMD EPYC)"}, {"method": "RPBE", "program": "our DFT code", "values": {"formation energy": -2.835}, "minus_measured": {"formation energy": 0.566}, "volume_above_measured_percent": 5.7, "vCPU_hours": 0.059, "longest_run": "Our DFT code, RPBE relaxation (12 atoms, 4×4×4 k-mesh, 7 steps): 21 s on 4 vCPUs (AMD EPYC)"}], "GGAs with dispersion forces": [{"method": "BEEF-vdW", "program": "VASP 6.6.1", "values": {"formation energy": -3.036}, "minus_measured": {"formation energy": 0.365}, "volume_above_measured_percent": 3.0}, {"method": "optB86b-vdW", "program": "VASP 6.6.1", "values": {"formation energy": -3.188}, "minus_measured": {"formation energy": 0.213}, "volume_above_measured_percent": 0.1}, {"method": "optB88-vdW", "program": "VASP 6.6.1", "values": {"formation energy": -3.239}, "minus_measured": {"formation energy": 0.162}, "volume_above_measured_percent": 0.8}, {"method": "PBE+D3", "program": "our DFT code", "values": {"formation energy": -3.088}, "minus_measured": {"formation energy": 0.313}, "volume_above_measured_percent": 0.4, "vCPU_hours": 0.068, "longest_run": "Our DFT code, PBE+D3 single point (12 atoms, 4×4×4 k-mesh, spin-polarised): 19 s on 4 vCPUs (Intel Xeon)"}, {"method": "rev-vdW-DF2", "program": "VASP 6.6.1", "values": {"formation energy": -3.173}, "minus_measured": {"formation energy": 0.228}, "volume_above_measured_percent": 0.2}, {"method": "revPBE+D3", "program": "our DFT code", "values": {"formation energy": -2.994}, "minus_measured": {"formation energy": 0.407}, "volume_above_measured_percent": 0.5, "vCPU_hours": 0.063, "longest_run": "Our DFT code, revPBE+D3 relaxation (12 atoms, 4×4×4 k-mesh, 6 steps): 18 s on 4 vCPUs (AMD EPYC)"}, {"method": "rVV10", "program": "VASP 6.6.1", "values": {"formation energy": -3.153}, "minus_measured": {"formation energy": 0.248}, "volume_above_measured_percent": 2.4}, {"method": "vdW-DF-cx", "program": "VASP 6.6.1", "values": {"formation energy": -3.144}, "minus_measured": {"formation energy": 0.257}, "volume_above_measured_percent": -0.6}, {"method": "vdW-DF2", "program": "VASP 6.6.1", "values": {"formation energy": -3.184}, "minus_measured": {"formation energy": 0.217}, "volume_above_measured_percent": 5.8}, {"method": "vdW-DF3-opt2", "program": "VASP 6.6.1", "values": {"formation energy": -3.209}, "minus_measured": {"formation energy": 0.192}, "volume_above_measured_percent": -0.2}], "meta-GGAs": [{"method": "LAK", "program": "VASP 6.6.1", "values": {"formation energy": -3.318}, "minus_measured": {"formation energy": 0.083}, "volume_above_measured_percent": 0.8, "notes_on_the_results": {"notes": ["Its formation energy is from hcp Tb (space group P6_3/mmc, with weak ferromagnetic 5d moments in LAK), black P (space group Cmce; measured enthalpies usually start from red P or else from white P, which lies higher) and O₂ molecules."]}}, {"method": "MS2", "program": "VASP 6.6.1", "values": {"formation energy": -3.117}, "minus_measured": {"formation energy": 0.284}, "volume_above_measured_percent": -1.3}, {"method": "revTPSS", "program": "VASP 6.6.1", "notes": ["In our tests this functional took one or more elements, which it isn't run on, to energies that seem too low by over 0.1 eV per atom. A compound could do the same."], "values": {"formation energy": -3.063}, "minus_measured": {"formation energy": 0.338}, "volume_above_measured_percent": 0.3}, {"method": "r²SCAN", "program": "our DFT code", "values": {}, "minus_measured": {}, "volume_above_measured_percent": -0.5, "vCPU_hours": 0.067, "longest_run": "Our DFT code, r²SCAN single point with band energies (12 atoms, 4×4×4 k-mesh, bands at 61 k-points): 13 s on 4 vCPUs (Intel Xeon)"}, {"method": "r²SCAN", "program": "VASP 6.6.1", "values": {}, "minus_measured": {}, "volume_above_measured_percent": -0.6}, {"method": "r²SCAN+D3", "program": "our DFT code", "values": {}, "minus_measured": {}, "volume_above_measured_percent": -1.3, "vCPU_hours": 0.092, "longest_run": "Our DFT code, r²SCAN+D3 relaxation (12 atoms, 4×4×4 k-mesh, 7 steps): 28 s on 4 vCPUs (AMD EPYC)"}, {"method": "r²SCAN+D4", "program": "our DFT code", "values": {}, "minus_measured": {}, "volume_above_measured_percent": -1.2, "vCPU_hours": 0.083, "longest_run": "Our DFT code, r²SCAN+D4 relaxation (12 atoms, 4×4×4 k-mesh, 5 steps): 27 s on 4 vCPUs (AMD EPYC)"}, {"method": "r²SCAN+rVV10", "program": "our DFT code", "values": {}, "minus_measured": {}, "volume_above_measured_percent": -1.4, "vCPU_hours": 0.11, "longest_run": "Our DFT code, r²SCAN+rVV10 relaxation (12 atoms, 4×4×4 k-mesh, 6 steps): 23 s on 4 vCPUs (AMD EPYC)"}, {"method": "SCAN", "program": "VASP 6.6.1", "values": {"formation energy": -3.333}, "minus_measured": {"formation energy": 0.068}, "volume_above_measured_percent": -1.6, "notes_on_the_results": {"notes": ["Its formation energy is from hcp Tb (space group P6_3/mmc, with weak ferromagnetic 5d moments in SCAN), black P (space group Cmce; measured enthalpies usually start from red P or else from white P, which lies higher) and O₂ molecules."]}}], "hybrid functionals": [{"method": "B3LYP", "program": "our DFT code", "values": {"formation energy": -3.262}, "minus_measured": {"formation energy": 0.139}, "volume_above_measured_percent": 2.1, "vCPU_hours": 0.53, "longest_run": "Our DFT code, B3LYP relaxation (12 atoms, 3×3×3 k-mesh, 6 steps): 69 s on 16 vCPUs (Intel Xeon)"}, {"method": "HSE06", "program": "our DFT code", "values": {"formation energy": -3.185}, "minus_measured": {"formation energy": 0.216}, "volume_above_measured_percent": -0.1, "vCPU_hours": 0.39, "longest_run": "Our DFT code, HSE06 relaxation (12 atoms, 3×3×3 k-mesh, 5 steps): 56 s on 16 vCPUs (Intel Xeon)"}, {"method": "HSE06+D3", "program": "our DFT code", "values": {"formation energy": -3.26}, "minus_measured": {"formation energy": 0.141}, "volume_above_measured_percent": -2.3, "vCPU_hours": 0.5, "longest_run": "Our DFT code, HSE06+D3 relaxation (12 atoms, 3×3×3 k-mesh, 4 steps): 58 s on 16 vCPUs (AMD EPYC)"}, {"method": "HSEsol", "program": "our DFT code", "values": {"formation energy": -3.285}, "minus_measured": {"formation energy": 0.116}, "volume_above_measured_percent": -2.5, "vCPU_hours": 0.43, "longest_run": "Our DFT code, HSEsol relaxation (12 atoms, 3×3×3 k-mesh, 5 steps): 53 s on 16 vCPUs (Intel Xeon)"}, {"method": "PBE0", "program": "our DFT code", "values": {}, "minus_measured": {}, "volume_above_measured_percent": -0.2, "vCPU_hours": 0.52, "longest_run": "Our DFT code, PBE0 relaxation (12 atoms, 3×3×3 k-mesh, 6 steps): 63 s on 16 vCPUs (Intel Xeon)"}, {"method": "r²SCAN0", "program": "our DFT code", "values": {"formation energy": -3.389}, "minus_measured": {"formation energy": 0.012}, "volume_above_measured_percent": -1.8, "vCPU_hours": 0.54, "longest_run": "Our DFT code, r²SCAN0 relaxation (12 atoms, 3×3×3 k-mesh, 6 steps): 70 s on 16 vCPUs (Intel Xeon)"}, {"method": "r²SCANh", "program": "our DFT code", "values": {"formation energy": -3.344}, "minus_measured": {"formation energy": 0.057}, "volume_above_measured_percent": -1.0, "vCPU_hours": 0.53, "longest_run": "Our DFT code, r²SCANh relaxation (12 atoms, 3×3×3 k-mesh, 5 steps): 68 s on 16 vCPUs (Intel Xeon)"}]}, "without_a_value": [{"methods": ["AM05 in VASP"], "why": "It ran, and gave no value of this that we count. Its report says: Elemental O couldn't be calculated in AM05, so there is no formation energy."}, {"methods": ["OFR2 in VASP"], "why": "Our set-up doesn't run it."}, {"methods": ["r²SCAN-L in VASP"], "why": "Our set-up doesn't run it."}], "notes_on_the_results": {"notes_on_several_methods": [{"methods": ["r²SCAN", "r²SCAN+D3", "r²SCAN+D4", "r²SCAN+rVV10"]}]}}